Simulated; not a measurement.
{"formula": "CuGaS2", "space_group": "I-42d", "property": "permittivity and refractive index", "units": {}, "notes": ["A static permittivity can change greatly with temperature where a phonon is soft.", "The starting structure is a measured one from the Crystallography Open Database, with 8 atoms in the primitive cell.", "A method without structure_from relaxed the crystal itself. Its time sums all of its runs on this crystal, with any search of magnetic orders. A method with structure_from starts from that ground state, whose runs its time leaves out, and so does one with relaxed_again_from, which then relaxes the crystal by its own method. Runs on elements and free atoms, which many crystals share, are mostly left out too. Machines differ, so like runs' times can differ severalfold. K-points are counted before symmetry."], "notes_on_several_methods": [{"methods": ["B3LYP", "HSE06", "HSE06+D3", "HSEsol", "PBE0", "r²SCAN0", "r²SCANh"], "note": "The force constants come from a coarser k-mesh than usual, and are corrected by the change that r²SCAN shows between the two."}], "caution": "Some of these results are doubtful; see the notes after them.", "measured": [{"quantity": "static permittivity", "value": 9.53, "conditions": "a mean over directions", "source": "quoted by Petousis et al., Scientific Data, 2017"}], "calculated": {"the local density approximation": [{"method": "LDA", "program": "our DFT code", "structure_from": "LDA", "calculation": "the dielectric response", "caution": "Some of these results are doubtful; see the notes after them.", "values": {"static permittivity": 11.0}, "details": {"static permittivity": "a mean over directions, with 10.7 along a and 11.4 along c of the calculated I-42d cell"}, "minus_measured": {"static permittivity": 1.5}, "vCPU_hours": 0.83, "longest_run": "Our DFT code, LDA DFPT permittivity and Born charges with their ground state (8 atoms, 600 k-points, 2,304-point non-uniform k-mesh for the field's response in a reduced basis): 2.5 min on 16 vCPUs (AMD EPYC)", "notes_on_the_results": {"notes": ["In LDA, whose gaps are usually too narrow, the least direct gap is only 0.90 eV, so the index and the figures that follow from it may be too large."]}}], "GGAs": [{"method": "BLYP", "program": "our DFT code", "structure_from": "BLYP", "calculation": "the dielectric response", "caution": "Some of these results are doubtful; see the notes after them.", "values": {"static permittivity": 13.2}, "details": {"static permittivity": "a mean over directions, with 12.8 along a and 13.8 along c of the calculated I-42d cell"}, "minus_measured": {"static permittivity": 3.7}, "vCPU_hours": 8.6, "longest_run": "Our DFT code, BLYP DFPT Γ-point phonons, permittivity and Born charges with their ground state (8 atoms, 245 k-points): 17 min on 16 vCPUs (AMD EPYC)", "notes_on_the_results": {"notes": ["In BLYP, whose gaps are usually too narrow, the least direct gap is only 0.36 eV, so the index and the figures that follow from it may be too large."]}}, {"method": "PBE", "program": "our DFT code", "structure_from": "PBE", "calculation": "the dielectric response", "caution": "Some of these results are doubtful; see the notes after them.", "values": {"static permittivity": 11.5}, "details": {"static permittivity": "a mean over directions, with 11.3 along a and 12.1 along c of the calculated I-42d cell"}, "minus_measured": {"static permittivity": 2.0}, "vCPU_hours": 1.3, "longest_run": "Our DFT code, PBE DFPT Γ-point phonons, permittivity and Born charges with their ground state (8 atoms, 245 k-points, 2,400-point non-uniform k-mesh for the field's response in a reduced basis): 4.7 min on 16 vCPUs (Intel Xeon)", "notes_on_the_results": {"notes": ["In PBE, whose gaps are usually too narrow, the least direct gap is only 0.65 eV, so the index and the figures that follow from it may be too large."]}}, {"method": "PBEsol", "program": "our DFT code", "structure_from": "PBEsol", "calculation": "the dielectric response", "caution": "Some of these results are doubtful; see the notes after them.", "values": {"static permittivity": 11.2}, "details": {"static permittivity": "a mean over directions, with 10.9 along a and 11.7 along c of the calculated I-42d cell"}, "minus_measured": {"static permittivity": 1.7}, "vCPU_hours": 2.1, "longest_run": "Our DFT code, PBEsol DFPT Γ-point phonons, permittivity and Born charges with their ground state (8 atoms, 147 k-points, 1,200-point non-uniform k-mesh for the field's response in a reduced basis): 7.8 min on 16 vCPUs (Intel Xeon)", "notes_on_the_results": {"notes": ["In PBEsol, whose gaps are usually too narrow, the least direct gap is only 0.80 eV, so the index and the figures that follow from it may be too large."]}}, {"method": "revPBE", "program": "our DFT code", "structure_from": "revPBE", "calculation": "the dielectric response", "caution": "Some of these results are doubtful; see the notes after them.", "values": {"static permittivity": 11.7}, "details": {"static permittivity": "a mean over directions, with 11.4 along a and 12.3 along c of the calculated I-42d cell"}, "minus_measured": {"static permittivity": 2.2}, "vCPU_hours": 1.7, "longest_run": "Our DFT code, revPBE DFPT Γ-point phonons, permittivity and Born charges with their ground state (8 atoms, 245 k-points, 2,400-point non-uniform k-mesh for the field's response in a reduced basis): 6.3 min on 16 vCPUs (Intel Xeon)", "notes_on_the_results": {"notes": ["In revPBE, whose gaps are usually too narrow, the least direct gap is only 0.60 eV, so the index and the figures that follow from it may be too large."]}}, {"method": "RPBE", "program": "our DFT code", "structure_from": "RPBE", "calculation": "the dielectric response", "caution": "Some of these results are doubtful; see the notes after them.", "values": {"static permittivity": 11.8}, "details": {"static permittivity": "a mean over directions, with 11.5 along a and 12.4 along c of the calculated I-42d cell"}, "minus_measured": {"static permittivity": 2.3}, "vCPU_hours": 1.8, "longest_run": "Our DFT code, RPBE DFPT Γ-point phonons, permittivity and Born charges with their ground state (8 atoms, 245 k-points, 1,344-point k-mesh for the field's response in a reduced basis): 6.8 min on 16 vCPUs (AMD EPYC)", "notes_on_the_results": {"notes": ["In RPBE, whose gaps are usually too narrow, the least direct gap is only 0.58 eV, so the index and the figures that follow from it may be too large."]}}], "GGAs with dispersion forces": [{"method": "PBE+D3", "program": "our DFT code", "structure_from": "PBE+D3", "calculation": "the dielectric response", "caution": "Some of these results are doubtful; see the notes after them.", "values": {"static permittivity": 10.9}, "details": {"static permittivity": "a mean over directions, with 10.6 along a and 11.4 along c of the calculated I-42d cell"}, "minus_measured": {"static permittivity": 1.4}, "vCPU_hours": 3.4, "longest_run": "Our DFT code, PBE+D3 DFPT Γ-point phonons, permittivity and Born charges with their ground state (8 atoms, 147 k-points, 1,200-point k-mesh for the field's response in a reduced basis): 13 min on 16 vCPUs (Intel Xeon)", "notes_on_the_results": {"notes": ["In PBE+D3, whose gaps are usually too narrow, the least direct gap is only 0.84 eV, so the index and the figures that follow from it may be too large."]}}, {"method": "revPBE+D3", "program": "our DFT code", "structure_from": "revPBE+D3", "calculation": "the dielectric response", "caution": "Some of these results are doubtful; see the notes after them.", "values": {"static permittivity": 10.4}, "details": {"static permittivity": "a mean over directions, with 10.2 along a and 10.9 along c of the calculated I-42d cell"}, "minus_measured": {"static permittivity": 0.9}, "vCPU_hours": 1.2, "longest_run": "Our DFT code, revPBE+D3 DFPT Γ-point phonons, permittivity and Born charges with their ground state (8 atoms, 147 k-points, 2,560-point k-mesh for the field's response in a reduced basis): 4.7 min on 16 vCPUs (Intel Xeon)", "notes_on_the_results": {"notes": ["In revPBE+D3, whose gaps are usually too narrow, the least direct gap is only 0.99 eV, so the index and the figures that follow from it may be too large."]}}], "meta-GGAs": [{"method": "r²SCAN", "program": "our DFT code", "structure_from": "r²SCAN", "calculation": "the dielectric response", "caution": "Some of these results are doubtful; see the notes after them.", "values": {"static permittivity": 9.76}, "details": {"static permittivity": "a mean over directions, with 9.53 along a and 10.2 along c of the calculated I-42d cell"}, "minus_measured": {"static permittivity": 0.23}, "vCPU_hours": 1.4, "longest_run": "Our DFT code, r²SCAN DFPT Γ-point phonons, permittivity and Born charges with their ground state (8 atoms, 147 k-points, 960-point k-mesh for the field's response in a reduced basis, 2,400-point k-mesh for the sum of the electric susceptibility): 5.2 min on 16 vCPUs (AMD EPYC)", "notes_on_the_results": {"notes": ["In r²SCAN, whose gaps are usually too narrow, the least direct gap is only 1.25 eV, so the index and the figures that follow from it may be too large."]}}, {"method": "r²SCAN", "program": "VASP 6.6.1", "structure_from": "r²SCAN", "calculation": "the dielectric response", "notes": ["VASP calculated the response to a field from finite fields, and the vibrations at Γ from displacements in r²SCAN, for the crystal as our DFT code relaxed it."], "values": {"static permittivity": 9.69}, "details": {"static permittivity": "a mean over directions, with 9.46 along a and 10.1 along c of the calculated I-42d cell"}, "minus_measured": {"static permittivity": 0.16}}, {"method": "r²SCAN+D3", "program": "our DFT code", "structure_from": "r²SCAN+D3", "calculation": "the dielectric response", "caution": "Some of these results are doubtful; see the notes after them.", "values": {"static permittivity": 9.6}, "details": {"static permittivity": "a mean over directions, with 9.38 along a and 10 along c of the calculated I-42d cell"}, "minus_measured": {"static permittivity": 0.07}, "vCPU_hours": 2.3, "longest_run": "Our DFT code, r²SCAN+D3 DFPT Γ-point phonons, permittivity and Born charges with their ground state (8 atoms, 147 k-points, 960-point k-mesh for the field's response in a reduced basis): 8.6 min on 16 vCPUs (Intel Xeon)", "notes_on_the_results": {"notes": ["In r²SCAN+D3, whose gaps are usually too narrow, the least direct gap is only 1.34 eV, so the index and the figures that follow from it may be too large."]}}, {"method": "r²SCAN+D4", "program": "our DFT code", "structure_from": "r²SCAN+D4", "calculation": "the dielectric response", "caution": "Some of these results are doubtful; see the notes after them.", "values": {"static permittivity": 9.63}, "details": {"static permittivity": "a mean over directions, with 9.4 along a and 10.1 along c of the calculated I-42d cell"}, "minus_measured": {"static permittivity": 0.1}, "vCPU_hours": 1.3, "longest_run": "Our DFT code, r²SCAN DFPT permittivity and Born charges with their ground state (8 atoms, 147 k-points, 960-point k-mesh for the field's response in a reduced basis): 3.4 min on 16 vCPUs (AMD EPYC)", "notes_on_the_results": {"notes": ["In r²SCAN, whose gaps are usually too narrow, the least direct gap is only 1.32 eV, so the index and the figures that follow from it may be too large."]}}, {"method": "r²SCAN+rVV10", "program": "our DFT code", "structure_from": "r²SCAN+rVV10", "calculation": "the dielectric response", "caution": "Some of these results are doubtful; see the notes after them.", "values": {"static permittivity": 9.66}, "details": {"static permittivity": "a mean over directions, with 9.43 along a and 10.1 along c of the calculated I-42d cell"}, "minus_measured": {"static permittivity": 0.13}, "vCPU_hours": 3.1, "longest_run": "Our DFT code, r²SCAN+rVV10 finite-difference Γ-point phonons with their ground state (8 atoms, 147 k-points): 6.2 min on 16 vCPUs (Intel Xeon)", "notes_on_the_results": {"notes": ["In r²SCAN, whose gaps are usually too narrow, the least direct gap is only 1.28 eV, so the index and the figures that follow from it may be too large."]}}], "hybrid functionals": [{"method": "B3LYP", "program": "our DFT code", "structure_from": "B3LYP", "calculation": "the dielectric response", "caution": "Some of these results are doubtful; see the notes after them.", "values": {"static permittivity": 9.34}, "details": {"static permittivity": "a mean over directions, with 9.14 along a and 9.76 along c of the calculated I-42d cell"}, "minus_measured": {"static permittivity": -0.19}, "vCPU_hours": 7.0, "longest_run": "Our DFT code, B3LYP DFPT permittivity and Born charges with their ground state (8 atoms, 75 k-points): 11 min on 16 vCPUs (Intel Xeon)"}, {"method": "HSE06", "program": "our DFT code", "structure_from": "HSE06", "calculation": "the dielectric response", "caution": "Some of these results are doubtful; see the notes after them.", "values": {"static permittivity": 8.75}, "details": {"static permittivity": "a mean over directions, with 8.52 along a and 9.2 along c of the calculated I-42d cell"}, "minus_measured": {"static permittivity": -0.78}, "vCPU_hours": 7.8, "longest_run": "Our DFT code, HSE06 DFPT permittivity and Born charges with their ground state (8 atoms, 75 k-points): 14 min on 16 vCPUs (Intel Xeon)"}, {"method": "HSE06+D3", "program": "our DFT code", "structure_from": "HSE06+D3", "calculation": "the dielectric response", "caution": "Some of these results are doubtful; see the notes after them.", "values": {"static permittivity": 8.46}, "details": {"static permittivity": "a mean over directions, with 8.24 along a and 8.91 along c of the calculated I-42d cell"}, "minus_measured": {"static permittivity": -1.07}, "vCPU_hours": 8.2, "longest_run": "Our DFT code, HSE06 DFPT permittivity and Born charges with their ground state (8 atoms, 75 k-points): 18 min on 16 vCPUs (Intel Xeon)"}, {"method": "HSEsol", "program": "our DFT code", "structure_from": "HSEsol", "calculation": "the dielectric response", "caution": "Some of these results are doubtful; see the notes after them.", "values": {"static permittivity": 8.67}, "details": {"static permittivity": "a mean over directions, with 8.44 along a and 9.12 along c of the calculated I-42d cell"}, "minus_measured": {"static permittivity": -0.86}, "vCPU_hours": 6.0, "longest_run": "Our DFT code, HSEsol DFPT permittivity and Born charges with their ground state (8 atoms, 75 k-points): 8.9 min on 16 vCPUs (Intel Xeon)"}, {"method": "PBE0", "program": "our DFT code", "structure_from": "PBE0", "calculation": "the dielectric response", "caution": "Some of these results are doubtful; see the notes after them.", "values": {"static permittivity": 8.64}, "details": {"static permittivity": "a mean over directions, with 8.41 along a and 9.08 along c of the calculated I-42d cell"}, "minus_measured": {"static permittivity": -0.89}, "vCPU_hours": 5.8, "longest_run": "Our DFT code, PBE0 DFPT permittivity and Born charges with their ground state (8 atoms, 75 k-points): 9.1 min on 16 vCPUs (Intel Xeon)"}, {"method": "r²SCAN0", "program": "our DFT code", "structure_from": "r²SCAN0", "calculation": "the dielectric response", "caution": "Some of these results are doubtful; see the notes after them.", "values": {"static permittivity": 8.25}, "details": {"static permittivity": "a mean over directions, with 8.04 along a and 8.68 along c of the calculated I-42d cell"}, "minus_measured": {"static permittivity": -1.28}, "vCPU_hours": 6.5, "longest_run": "Our DFT code, r²SCAN0 DFPT Γ-point phonons with their ground state (8 atoms, 32 k-points): 12 min on 16 vCPUs (Intel Xeon)"}, {"method": "r²SCANh", "program": "our DFT code", "structure_from": "r²SCANh", "calculation": "the dielectric response", "caution": "Some of these results are doubtful; see the notes after them.", "values": {"static permittivity": 8.95}, "details": {"static permittivity": "a mean over directions, with 8.73 along a and 9.39 along c of the calculated I-42d cell"}, "minus_measured": {"static permittivity": -0.58}, "vCPU_hours": 6.3, "longest_run": "Our DFT code, r²SCANh DFPT permittivity and Born charges with their ground state (8 atoms, 75 k-points): 11 min on 16 vCPUs (Intel Xeon)"}]}, "notes_on_the_results": {"notes_on_several_methods": [{"methods": ["LDA", "BLYP", "PBE", "PBEsol", "revPBE", "RPBE", "PBE+D3", "revPBE+D3", "r²SCAN in our DFT code, on the structure from r²SCAN", "r²SCAN+D3"], "note": "The k-mesh may be coarse for the vibrations. It wasn't refined further, since a small error in their forces would change the static permittivity by under 4%."}, {"methods": ["B3LYP", "HSE06", "HSE06+D3", "HSEsol", "PBE0", "r²SCAN0", "r²SCANh"], "note": "The field's k-mesh was a little too coarse. So the response is corrected by two thirds of the change that r²SCAN shows from that mesh to a converged one, since HSE06's electronic permittivity changed by about that share in our tests."}]}}